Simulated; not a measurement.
{"formula": "BeCl2", "space_group": "Ibam", "property": "cell", "units": {"volume": "Å³ per atom", "a": "Å", "b": "Å", "c": "Å"}, "notes": ["The measured volume is a single paper's, mostly at room temperature, and other papers' can differ from it by 1 or 2%.", "A calculated cell leaves out zero-point and thermal expansion, unless its method names them.", "The starting structure is a measured one from the Crystallography Open Database, with 6 atoms in the primitive cell.", "A method without structure_from relaxed the crystal itself. Its time sums all of its runs on this crystal, with any search of magnetic orders. A method with structure_from starts from that ground state, whose runs its time leaves out, and so does one with relaxed_again_from, which then relaxes the crystal by its own method. Runs on elements and free atoms, which many crystals share, are mostly left out too. Machines differ, so like runs' times can differ severalfold. K-points are counted before symmetry."], "notes_on_several_methods": [{"methods": ["MACE-MPA-0 (a learned potential that was trained on PBE), at its own relaxed structure and not DFT's", "PET-MAD (a learned potential that was trained on r²SCAN), at its own relaxed structure and not DFT's", "PET-OMat (a learned potential that was trained on PBE), at its own relaxed structure and not DFT's", "PET-OMATPES (a learned potential that was trained on r²SCAN), at its own relaxed structure and not DFT's"], "note": "If its parts are held together only weakly, the volume can be far off, since the energy then changes little with the gaps between them and no potential has dispersion."}], "caution": "Some of these results are doubtful; see the notes after them.", "measured": [{"quantity": "volume", "value": 22.58, "conditions": "at an unlisted temperature", "source": "Zhurnal Neorganicheskoi Khimii 45, 1619, 2000; COD 1526848"}, {"quantity": "a", "value": 5.285, "conditions": "at an unlisted temperature", "source": "Zhurnal Neorganicheskoi Khimii 45, 1619, 2000; COD 1526848"}, {"quantity": "b", "value": 9.807, "conditions": "at an unlisted temperature", "source": "Zhurnal Neorganicheskoi Khimii 45, 1619, 2000; COD 1526848"}, {"quantity": "c", "value": 5.227, "conditions": "at an unlisted temperature", "source": "Zhurnal Neorganicheskoi Khimii 45, 1619, 2000; COD 1526848"}], "calculated": {"learned potentials": [{"method": "MACE-MPA-0 (a learned potential that was trained on PBE), at its own relaxed structure and not DFT's", "program": "UPET 0.3.1; MACE 0.3.16; ASE 3.30", "calculation": "a look by learned potentials", "values": {"volume": 28.92}, "minus_measured": {"volume": 6.34}, "vCPU_hours": 0.3, "longest_run": "The learned potentials MACE-MPA-0, PET-MAD, PET-OMat and PET-OMATPES, relaxation in each (48 atoms): 57 s on 4 vCPUs (AMD EPYC)", "time_is_shared_with": ["PET-MAD", "PET-OMATPES", "PET-OMat"]}, {"method": "PET-MAD (a learned potential that was trained on r²SCAN), at its own relaxed structure and not DFT's", "program": "UPET 0.3.1; MACE 0.3.16; ASE 3.30", "calculation": "a look by learned potentials", "values": {"volume": 23.15}, "minus_measured": {"volume": 0.57}, "vCPU_hours": 0.3, "longest_run": "The learned potentials MACE-MPA-0, PET-MAD, PET-OMat and PET-OMATPES, relaxation in each (48 atoms): 57 s on 4 vCPUs (AMD EPYC)", "time_is_shared_with": ["PET-OMATPES", "PET-OMat", "MACE-MPA-0"]}, {"method": "PET-OMat (a learned potential that was trained on PBE), at its own relaxed structure and not DFT's", "program": "UPET 0.3.1; MACE 0.3.16; ASE 3.30", "calculation": "a look by learned potentials", "values": {"volume": 28.21}, "minus_measured": {"volume": 5.63}, "vCPU_hours": 0.3, "longest_run": "The learned potentials MACE-MPA-0, PET-MAD, PET-OMat and PET-OMATPES, relaxation in each (48 atoms): 57 s on 4 vCPUs (AMD EPYC)", "time_is_shared_with": ["PET-MAD", "PET-OMATPES", "MACE-MPA-0"]}, {"method": "PET-OMATPES (a learned potential that was trained on r²SCAN), at its own relaxed structure and not DFT's", "program": "UPET 0.3.1; MACE 0.3.16; ASE 3.30", "calculation": "a look by learned potentials", "values": {"volume": 23.59}, "minus_measured": {"volume": 1.01}, "vCPU_hours": 0.3, "longest_run": "The learned potentials MACE-MPA-0, PET-MAD, PET-OMat and PET-OMATPES, relaxation in each (48 atoms): 57 s on 4 vCPUs (AMD EPYC)", "time_is_shared_with": ["PET-MAD", "PET-OMat", "MACE-MPA-0"]}], "the local density approximation": [{"method": "LDA", "program": "our DFT code", "values": {"volume": 20.2, "a": 5.03, "b": 9.402, "c": 5.127}, "minus_measured": {"volume": -2.38, "a": -0.255, "b": -0.405, "c": -0.1}, "volume_above_measured_percent": -10.5, "vCPU_hours": 0.038, "longest_run": "Our DFT code, LDA relaxation (6 atoms, 72 k-points, 8 steps): 9 s on 4 vCPUs (AMD EPYC)"}], "GGAs": [{"method": "AM05", "program": "VASP 6.6.1", "caution": "Some of these results are doubtful; see the notes after them.", "values": {"volume": 50.48}, "minus_measured": {"volume": 27.9}, "volume_above_measured_percent": 123.6}, {"method": "BLYP", "program": "our DFT code", "caution": "Some of these results are doubtful; see the notes after them.", "values": {"volume": 75.71}, "minus_measured": {"volume": 53.13}, "volume_above_measured_percent": 235.3, "vCPU_hours": 0.091, "longest_run": "Our DFT code, BLYP relaxation (6 atoms, 72 k-points, 29 steps): 41 s on 4 vCPUs (AMD EPYC)"}, {"method": "PBE", "program": "VASP 6.6.1", "caution": "Some of these results are doubtful; see the notes after them.", "values": {"volume": 29.77, "a": 6.094, "b": 11.159, "c": 5.253}, "minus_measured": {"volume": 7.19, "a": 0.809, "b": 1.352, "c": 0.026}, "volume_above_measured_percent": 31.9}, {"method": "PBE", "program": "our DFT code", "caution": "Some of these results are doubtful; see the notes after them.", "values": {"volume": 29.81, "a": 6.111, "b": 11.149, "c": 5.251}, "minus_measured": {"volume": 7.23, "a": 0.826, "b": 1.342, "c": 0.024}, "volume_above_measured_percent": 32.1, "vCPU_hours": 0.047, "longest_run": "Our DFT code, PBE relaxation (6 atoms, 72 k-points, 10 steps): 11 s on 4 vCPUs (AMD EPYC)"}, {"method": "PBEsol", "program": "our DFT code", "values": {"volume": 25.89, "a": 5.693, "b": 10.499, "c": 5.197}, "minus_measured": {"volume": 3.31, "a": 0.408, "b": 0.692, "c": -0.03}, "volume_above_measured_percent": 14.7, "vCPU_hours": 0.047, "longest_run": "Our DFT code, PBEsol relaxation (6 atoms, 72 k-points, 10 steps): 11 s on 4 vCPUs (AMD EPYC)"}, {"method": "PBEsol", "program": "VASP 6.6.1", "values": {"volume": 25.9, "a": 5.71, "b": 10.47, "c": 5.199}, "minus_measured": {"volume": 3.32, "a": 0.425, "b": 0.663, "c": -0.028}, "volume_above_measured_percent": 14.7}, {"method": "revPBE", "program": "our DFT code", "caution": "Some of these results are doubtful; see the notes after them.", "values": {"volume": 40.98, "a": 7.216, "b": 12.853, "c": 5.302}, "minus_measured": {"volume": 18.4, "a": 1.931, "b": 3.046, "c": 0.075}, "volume_above_measured_percent": 81.5, "vCPU_hours": 0.058, "longest_run": "Our DFT code, revPBE relaxation (6 atoms, 72 k-points, 17 steps): 20 s on 4 vCPUs (AMD EPYC)"}, {"method": "RPBE", "program": "our DFT code", "caution": "Some of these results are doubtful; see the notes after them.", "values": {"volume": 34.18, "a": 6.526, "b": 11.83, "c": 5.312}, "minus_measured": {"volume": 11.6, "a": 1.241, "b": 2.023, "c": 0.085}, "volume_above_measured_percent": 51.4, "vCPU_hours": 0.051, "longest_run": "Our DFT code, RPBE relaxation (6 atoms, 72 k-points, 10 steps): 12 s on 4 vCPUs (AMD EPYC)"}], "GGAs with dispersion forces": [{"method": "BEEF-vdW", "program": "VASP 6.6.1", "values": {"volume": 24.53, "a": 5.467, "b": 10.208, "c": 5.275}, "minus_measured": {"volume": 1.95, "a": 0.182, "b": 0.401, "c": 0.048}, "volume_above_measured_percent": 8.7}, {"method": "optB86b-vdW", "program": "VASP 6.6.1", "values": {"volume": 21.76, "a": 5.147, "b": 9.725, "c": 5.217}, "minus_measured": {"volume": -0.82, "a": -0.138, "b": -0.082, "c": -0.01}, "volume_above_measured_percent": -3.6}, {"method": "optB88-vdW", "program": "VASP 6.6.1", "values": {"volume": 21.7, "a": 5.136, "b": 9.688, "c": 5.234}, "minus_measured": {"volume": -0.88, "a": -0.149, "b": -0.119, "c": 0.007}, "volume_above_measured_percent": -3.9}, {"method": "PBE+D3", "program": "our DFT code", "values": {"volume": 22.21, "a": 5.214, "b": 9.841, "c": 5.195}, "minus_measured": {"volume": -0.37, "a": -0.071, "b": 0.034, "c": -0.032}, "volume_above_measured_percent": -1.6, "vCPU_hours": 0.038, "longest_run": "Our DFT code, PBE+D3 relaxation (6 atoms, 72 k-points, 8 steps): 11 s on 4 vCPUs (AMD EPYC)"}, {"method": "rev-vdW-DF2", "program": "VASP 6.6.1", "values": {"volume": 21.88, "a": 5.164, "b": 9.735, "c": 5.224}, "minus_measured": {"volume": -0.7, "a": -0.121, "b": -0.072, "c": -0.003}, "volume_above_measured_percent": -3.1}, {"method": "revPBE+D3", "program": "our DFT code", "values": {"volume": 21.53, "a": 5.11, "b": 9.76, "c": 5.179}, "minus_measured": {"volume": -1.05, "a": -0.175, "b": -0.047, "c": -0.048}, "volume_above_measured_percent": -4.7, "vCPU_hours": 0.037, "longest_run": "Our DFT code, revPBE+D3 relaxation (6 atoms, 72 k-points, 8 steps): 11 s on 4 vCPUs (AMD EPYC)"}, {"method": "rVV10", "program": "VASP 6.6.1", "values": {"volume": 21.57, "a": 5.122, "b": 9.63, "c": 5.249}, "minus_measured": {"volume": -1.01, "a": -0.163, "b": -0.177, "c": 0.022}, "volume_above_measured_percent": -4.4}, {"method": "vdW-DF-cx", "program": "VASP 6.6.1", "values": {"volume": 23.1, "a": 5.297, "b": 10.008, "c": 5.23}, "minus_measured": {"volume": 0.52, "a": 0.012, "b": 0.201, "c": 0.003}, "volume_above_measured_percent": 2.3}, {"method": "vdW-DF2", "program": "VASP 6.6.1", "values": {"volume": 23.04, "a": 5.263, "b": 9.848, "c": 5.334}, "minus_measured": {"volume": 0.46, "a": -0.022, "b": 0.041, "c": 0.107}, "volume_above_measured_percent": 2.1}, {"method": "vdW-DF3-opt2", "program": "VASP 6.6.1", "values": {"volume": 21.34, "a": 5.105, "b": 9.63, "c": 5.208}, "minus_measured": {"volume": -1.24, "a": -0.18, "b": -0.177, "c": -0.019}, "volume_above_measured_percent": -5.5}], "meta-GGAs": [{"method": "LAK", "program": "VASP 6.6.1", "values": {"volume": 21.77, "a": 5.169, "b": 9.641, "c": 5.242}, "minus_measured": {"volume": -0.81, "a": -0.116, "b": -0.166, "c": 0.015}, "volume_above_measured_percent": -3.6}, {"method": "MS2", "program": "VASP 6.6.1", "values": {"volume": 25.38, "a": 5.636, "b": 10.326, "c": 5.233}, "minus_measured": {"volume": 2.8, "a": 0.351, "b": 0.519, "c": 0.006}, "volume_above_measured_percent": 12.4}, {"method": "revTPSS", "program": "VASP 6.6.1", "caution": "Some of these results are doubtful; see the notes after them.", "values": {"volume": 35.22, "a": 6.646, "b": 12.095, "c": 5.258}, "minus_measured": {"volume": 12.64, "a": 1.361, "b": 2.288, "c": 0.031}, "volume_above_measured_percent": 56.0}, {"method": "r²SCAN", "program": "our DFT code", "values": {"volume": 23.7, "a": 5.402, "b": 10.069, "c": 5.229}, "minus_measured": {"volume": 1.12, "a": 0.117, "b": 0.262, "c": 0.002}, "volume_above_measured_percent": 5.0, "vCPU_hours": 0.044, "longest_run": "Our DFT code, r²SCAN single point (6 atoms, 72 k-points, spin-polarised): 10 s on 4 vCPUs (Intel Xeon)"}, {"method": "r²SCAN", "program": "VASP 6.6.1", "values": {"volume": 23.71, "a": 5.402, "b": 10.058, "c": 5.237}, "minus_measured": {"volume": 1.13, "a": 0.117, "b": 0.251, "c": 0.01}, "volume_above_measured_percent": 5.0}, {"method": "r²SCAN", "program": "ABINIT 10.8.3", "values": {"volume": 23.78, "a": 5.415, "b": 10.062, "c": 5.238}, "minus_measured": {"volume": 1.2, "a": 0.13, "b": 0.255, "c": 0.011}, "volume_above_measured_percent": 5.4}, {"method": "r²SCAN+D3", "program": "our DFT code", "values": {"volume": 21.86, "a": 5.178, "b": 9.737, "c": 5.203}, "minus_measured": {"volume": -0.72, "a": -0.107, "b": -0.07, "c": -0.024}, "volume_above_measured_percent": -3.2, "vCPU_hours": 0.042, "longest_run": "Our DFT code, r²SCAN+D3 relaxation (6 atoms, 72 k-points, 9 steps): 11 s on 4 vCPUs (AMD EPYC)"}, {"method": "r²SCAN+D4", "program": "our DFT code", "values": {"volume": 22.28, "a": 5.231, "b": 9.808, "c": 5.21}, "minus_measured": {"volume": -0.3, "a": -0.054, "b": 0.001, "c": -0.017}, "volume_above_measured_percent": -1.3, "vCPU_hours": 0.043, "longest_run": "Our DFT code, r²SCAN+D4 relaxation (6 atoms, 300 k-points, 3 steps): 11 s on 4 vCPUs (AMD EPYC)"}, {"method": "r²SCAN+rVV10", "program": "our DFT code", "values": {"volume": 21.67, "a": 5.155, "b": 9.693, "c": 5.204}, "minus_measured": {"volume": -0.91, "a": -0.13, "b": -0.114, "c": -0.023}, "volume_above_measured_percent": -4.0, "vCPU_hours": 0.059, "longest_run": "Our DFT code, r²SCAN+rVV10 relaxation (6 atoms, 72 k-points, 8 steps): 15 s on 4 vCPUs (AMD EPYC)"}, {"method": "r²SCAN-L", "program": "VASP 6.6.1", "values": {"volume": 22.9, "a": 5.314, "b": 9.892, "c": 5.227}, "minus_measured": {"volume": 0.32, "a": 0.029, "b": 0.085, "c": 0.0}, "volume_above_measured_percent": 1.4}, {"method": "SCAN", "program": "VASP 6.6.1", "values": {"volume": 22.86, "a": 5.334, "b": 9.851, "c": 5.221}, "minus_measured": {"volume": 0.28, "a": 0.049, "b": 0.044, "c": -0.006}, "volume_above_measured_percent": 1.3}], "hybrid functionals": [{"method": "B3LYP", "program": "our DFT code", "caution": "Some of these results are doubtful; see the notes after them.", "values": {"volume": 65.19}, "minus_measured": {"volume": 42.61}, "volume_above_measured_percent": 188.8, "vCPU_hours": 0.41, "longest_run": "Our DFT code, B3LYP relaxation (6 atoms, 3×3×3 k-mesh, 21 steps): 43 s on 16 vCPUs (AMD EPYC)"}, {"method": "HSE06", "program": "our DFT code", "caution": "Some of these results are doubtful; see the notes after them.", "values": {"volume": 29.18, "a": 6.053, "b": 11.07, "c": 5.226}, "minus_measured": {"volume": 6.6, "a": 0.768, "b": 1.263, "c": -0.001}, "volume_above_measured_percent": 29.3, "vCPU_hours": 0.23, "longest_run": "Our DFT code, HSE06 relaxation (6 atoms, 3×3×3 k-mesh, 9 steps): 20 s on 16 vCPUs (AMD EPYC)"}, {"method": "HSE06", "program": "VASP 6.6.1", "caution": "Some of these results are doubtful; see the notes after them.", "values": {"volume": 29.44, "a": 6.051, "b": 11.169, "c": 5.227}, "minus_measured": {"volume": 6.86, "a": 0.766, "b": 1.362, "c": 0.0}, "volume_above_measured_percent": 30.4}, {"method": "HSE06+D3", "program": "our DFT code", "values": {"volume": 21.65, "a": 5.161, "b": 9.727, "c": 5.174}, "minus_measured": {"volume": -0.93, "a": -0.124, "b": -0.08, "c": -0.053}, "volume_above_measured_percent": -4.1, "vCPU_hours": 0.14, "longest_run": "Our DFT code, r²SCAN+rVV10 relaxation (6 atoms, 72 k-points, 8 steps): 15 s on 4 vCPUs (AMD EPYC)"}, {"method": "HSEsol", "program": "our DFT code", "values": {"volume": 25.67, "a": 5.654, "b": 10.493, "c": 5.192}, "minus_measured": {"volume": 3.09, "a": 0.369, "b": 0.686, "c": -0.035}, "volume_above_measured_percent": 13.7, "vCPU_hours": 0.59, "longest_run": "Our DFT code, HSEsol relaxation (6 atoms, 3×3×3 k-mesh, 8 steps): 1.8 min on 16 vCPUs (Intel Xeon)"}, {"method": "PBE0", "program": "our DFT code", "caution": "Some of these results are doubtful; see the notes after them.", "values": {"volume": 29.19, "a": 6.047, "b": 11.083, "c": 5.226}, "minus_measured": {"volume": 6.61, "a": 0.762, "b": 1.276, "c": -0.001}, "volume_above_measured_percent": 29.3, "vCPU_hours": 0.19, "longest_run": "Our DFT code, PBE0 relaxation (6 atoms, 3×3×3 k-mesh, 9 steps): 16 s on 16 vCPUs (AMD EPYC)"}, {"method": "r²SCAN0", "program": "our DFT code", "values": {"volume": 23.73, "a": 5.414, "b": 10.083, "c": 5.215}, "minus_measured": {"volume": 1.15, "a": 0.129, "b": 0.276, "c": -0.012}, "volume_above_measured_percent": 5.1, "vCPU_hours": 0.12, "longest_run": "Our DFT code, r²SCAN single point (6 atoms, 72 k-points, spin-polarised): 10 s on 4 vCPUs (Intel Xeon)"}, {"method": "r²SCANh", "program": "our DFT code", "values": {"volume": 23.71, "a": 5.407, "b": 10.074, "c": 5.224}, "minus_measured": {"volume": 1.13, "a": 0.122, "b": 0.267, "c": -0.003}, "volume_above_measured_percent": 5.0, "vCPU_hours": 0.15, "longest_run": "Our DFT code, r²SCANh relaxation (6 atoms, 3×3×3 k-mesh, 4 steps): 13 s on 16 vCPUs (AMD EPYC)"}]}, "without_a_value": [{"methods": ["OFR2 in VASP"], "why": "Our set-up doesn't run it."}], "notes_on_the_results": {"notes_on_several_methods": [{"methods": ["AM05", "BLYP", "revPBE", "RPBE", "revTPSS", "B3LYP"], "note": "Its relaxation moved far from the starting structure, so its bonding may differ from the real crystal's."}, {"methods": ["AM05", "BLYP", "PBE", "revPBE", "RPBE", "revTPSS", "B3LYP", "HSE06", "PBE0"], "note": "Its layers, chains or molecules are all but unbound in this functional, so its volume probably depends on where the relaxation stopped."}]}}